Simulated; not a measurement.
{"formula": "AgCl", "space_group": "Fm-3m", "property": "heat capacity and entropy", "units": {"heat capacity": "J/(K·mol of atoms)", "standard entropy": "J/(K·mol of atoms)"}, "notes": ["A measured heat capacity is at constant pressure, and so tends to lie above one at constant volume. It also includes any share of the spins and of the conduction electrons.", "A measured entropy includes any share of the spins and of the conduction electrons, and what expansion adds, which a value at a fixed volume leaves out.", "The starting structure is a measured one from the Crystallography Open Database, with 2 atoms in the primitive cell.", "A method without structure_from relaxed the crystal itself. Its time sums all of its runs on this crystal, with any search of magnetic orders. A method with structure_from starts from that ground state, whose runs its time leaves out, and so does one with relaxed_again_from, which then relaxes the crystal by its own method. Runs on elements and free atoms, which many crystals share, are mostly left out too. Machines differ, so like runs' times can differ severalfold. K-points are counted before symmetry."], "measured": [{"quantity": "heat capacity", "value": 25.4, "conditions": "at 298 K, from a thermochemical table", "source": "quoted by the CRC Handbook of Chemistry and Physics, 2000"}, {"quantity": "standard entropy", "value": 48.15, "conditions": "at 298 K, from a thermochemical table", "source": "quoted by the CRC Handbook of Chemistry and Physics, 2000"}], "calculated": {"learned potentials": [{"method": "PET-OMAD, quasi-harmonic to first order, at constant pressure, on a structure that the potential relaxed and DFT didn't, at 300 K", "program": "the learned potential PET-OMAD", "relaxed_again_from": "r²SCAN", "calculation": "quasi-harmonic phonons in a learned potential", "values": {"heat capacity": 25.4}, "minus_measured": {"heat capacity": 0.0}, "vCPU_hours": 0.037, "longest_run": "The learned potential PET-OMAD, relaxation, and quasi-harmonic phonons in supercells (2-atom unit cell): 21 s on 4 vCPUs (AMD EPYC)"}], "meta-GGAs": [{"method": "r²SCAN, quasi-harmonic to first order, at constant pressure, with the electrons' part, if any, at 300 K", "program": "The DFT code; the learned potential PET-OMAD; the learned potential PET-MAD; the learned potential PET-OMat", "structure_from": "r²SCAN", "calculation": "quasi-harmonic phonons", "notes": ["Learned potentials only chose its wavevectors and screened its stability."], "values": {"heat capacity": 25.7}, "minus_measured": {"heat capacity": 0.3}, "vCPU_hours": 2.9, "longest_run": "r²SCAN single point (12 atoms, 96 k-points): 2.9 min on 4 vCPUs (Intel Xeon)"}]}, "without_a_value": [{"methods": ["quasi-harmonic phonons (functional: PBEsol), on r²SCAN", "quasi-harmonic phonons in a learned potential (potential: PET-MAD), on r²SCAN", "quasi-harmonic phonons in a learned potential (potential: PET-OMat), on r²SCAN"], "why": "It ran, and gave no value of this that we count. Its report says: The expansion isn't settled, since some modes change so steeply with strain that the approximation fails by 300 K, as it does near a soft mode or in a very anharmonic crystal."}]}